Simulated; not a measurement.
{"formula": "TbFeO3", "space_group": "Pnma", "property": "cell", "units": {"volume": "Å³ per atom", "a": "Å", "b": "Å", "c": "Å"}, "notes": ["The measured volume is a single paper's, mostly at room temperature, and other papers' can differ from it by 1 or 2%.", "A calculated cell leaves out zero-point and thermal expansion, unless its method names them.", "The starting structure is a measured one from the Crystallography Open Database, with 20 atoms in the primitive cell.", "Our PAW files hold the 4f electrons of Tb in the core, as those of a trivalent ion, so its 4f moments and levels are left out unless a method treats that shell by name.", "The ground states with a U are in r²SCAN+U (U = 2.5 eV on Fe) and PBE+U (U = 3.5 eV on Fe).", "Each ground state has the lowest of a few collinear magnetic orders, which needn't be the real crystal's.", "A method without structure_from relaxed the crystal itself. Its time sums all of its runs on this crystal, with any search of magnetic orders. A method with structure_from starts from that ground state, whose runs its time leaves out, and so does one with relaxed_again_from, which then relaxes the crystal by its own method. Runs on elements and free atoms, which many crystals share, are mostly left out too. Machines differ, so like runs' times can differ severalfold. K-points are counted before symmetry."], "measured": [{"quantity": "volume", "value": 11.39, "conditions": "at an unlisted temperature", "source": "Bertaut et al., Solid State Communications, 1967; COD 1008091"}, {"quantity": "a", "value": 5.602, "conditions": "at an unlisted temperature", "source": "Bertaut et al., Solid State Communications, 1967; COD 1008091"}, {"quantity": "b", "value": 7.635, "conditions": "at an unlisted temperature", "source": "Bertaut et al., Solid State Communications, 1967; COD 1008091"}, {"quantity": "c", "value": 5.326, "conditions": "at an unlisted temperature", "source": "Bertaut et al., Solid State Communications, 1967; COD 1008091"}], "calculated": {"the local density approximation": [{"method": "LDA", "program": "dft", "notes": ["The ground state's runs didn't search the filling of the open d or f shell, so a state of lower energy, perhaps with a gap, may have been missed."], "values": {"volume": 9.87, "a": 5.43, "b": 7.248, "c": 5.016}, "minus_measured": {"volume": -1.52, "a": -0.172, "b": -0.387, "c": -0.31}, "volume_above_measured_percent": -13.3, "magnetic_order": "ferromagnetic", "vCPU_hours": 12, "longest_run": "LDA relaxation (80 atoms, 48 k-points, spin-polarised, 6 steps): 10 min on 16 vCPUs (AMD EPYC)"}], "GGAs": [{"method": "BLYP", "program": "dft", "values": {"volume": 11.92, "a": 5.731, "b": 7.746, "c": 5.369}, "minus_measured": {"volume": 0.53, "a": 0.129, "b": 0.111, "c": 0.043}, "volume_above_measured_percent": 4.6, "magnetic_order": "antiferromagnetic", "vCPU_hours": 9.1, "longest_run": "BLYP relaxation (40 atoms, 80 k-points, spin-polarised, 10 steps): 7.4 min on 16 vCPUs (AMD EPYC)"}, {"method": "PBE", "program": "dft", "values": {"volume": 11.52, "a": 5.672, "b": 7.653, "c": 5.306}, "minus_measured": {"volume": 0.13, "a": 0.07, "b": 0.018, "c": -0.02}, "volume_above_measured_percent": 1.1, "magnetic_order": "antiferromagnetic", "vCPU_hours": 3.9, "longest_run": "PBE relaxation (20 atoms, 180 k-points, spin-polarised, 11 steps): 2.4 min on 16 vCPUs (AMD EPYC)"}, {"method": "PBEsol", "program": "dft", "values": {"volume": 11.04, "a": 5.616, "b": 7.521, "c": 5.225}, "minus_measured": {"volume": -0.35, "a": 0.014, "b": -0.114, "c": -0.101}, "volume_above_measured_percent": -3.1, "magnetic_order": "antiferromagnetic", "vCPU_hours": 30, "longest_run": "PBEsol relaxation (20 atoms, 200 k-points, spin-polarised, 10 steps): 19 min on 32 vCPUs (Intel Xeon)"}, {"method": "revPBE", "program": "dft", "values": {"volume": 11.77, "a": 5.699, "b": 7.727, "c": 5.346}, "minus_measured": {"volume": 0.38, "a": 0.097, "b": 0.092, "c": 0.02}, "volume_above_measured_percent": 3.3, "magnetic_order": "antiferromagnetic", "vCPU_hours": 6.2, "longest_run": "revPBE relaxation (20 atoms, 180 k-points, spin-polarised, 12 steps): 4.1 min on 16 vCPUs (Intel Xeon)"}, {"method": "RPBE", "program": "dft", "values": {"volume": 11.87, "a": 5.71, "b": 7.756, "c": 5.36}, "minus_measured": {"volume": 0.48, "a": 0.108, "b": 0.121, "c": 0.034}, "volume_above_measured_percent": 4.2, "magnetic_order": "antiferromagnetic", "vCPU_hours": 3.5, "longest_run": "RPBE relaxation (20 atoms, 180 k-points, spin-polarised, 11 steps): 2.0 min on 16 vCPUs (AMD EPYC)"}], "GGAs with dispersion forces": [{"method": "PBE+D3", "program": "dft", "values": {"volume": 11.31, "a": 5.646, "b": 7.597, "c": 5.272}, "minus_measured": {"volume": -0.08, "a": 0.044, "b": -0.038, "c": -0.054}, "volume_above_measured_percent": -0.7, "magnetic_order": "antiferromagnetic", "vCPU_hours": 8.5, "longest_run": "PBE+D3 relaxation (20 atoms, 200 k-points, spin-polarised, 11 steps): 10 min on 16 vCPUs (Intel Xeon)"}, {"method": "revPBE+D3", "program": "dft", "values": {"volume": 11.36, "a": 5.649, "b": 7.618, "c": 5.282}, "minus_measured": {"volume": -0.03, "a": 0.047, "b": -0.017, "c": -0.044}, "volume_above_measured_percent": -0.2, "magnetic_order": "antiferromagnetic", "vCPU_hours": 5.1, "longest_run": "revPBE+D3 single point (40 atoms, 48 k-points, spin-polarised, light settings): 3.4 min on 16 vCPUs (Intel Xeon)"}], "meta-GGAs": [{"method": "r²SCAN", "program": "dft", "values": {"volume": 11.27, "a": 5.61, "b": 7.609, "c": 5.281}, "minus_measured": {"volume": -0.12, "a": 0.008, "b": -0.026, "c": -0.045}, "volume_above_measured_percent": -1.1, "magnetic_order": "antiferromagnetic", "vCPU_hours": 2.3, "longest_run": "r²SCAN relaxation (20 atoms, 36 k-points, spin-polarised, 7 steps): 45 s on 16 vCPUs (Intel Xeon)"}, {"method": "r²SCAN+D3", "program": "dft", "values": {"volume": 11.18, "a": 5.598, "b": 7.586, "c": 5.266}, "minus_measured": {"volume": -0.21, "a": -0.004, "b": -0.049, "c": -0.06}, "volume_above_measured_percent": -1.8, "magnetic_order": "antiferromagnetic", "vCPU_hours": 2.5, "longest_run": "r²SCAN+D3 single point (20 atoms, 64 k-points, spin-polarised, light settings): 79 s on 4 vCPUs (Intel Xeon)"}, {"method": "r²SCAN+D4", "program": "dft", "values": {"volume": 11.2, "a": 5.599, "b": 7.592, "c": 5.27}, "minus_measured": {"volume": -0.19, "a": -0.003, "b": -0.043, "c": -0.056}, "volume_above_measured_percent": -1.7, "magnetic_order": "antiferromagnetic", "vCPU_hours": 2.3, "longest_run": "r²SCAN+D4 relaxation (20 atoms, 90 k-points, spin-polarised, 6 steps): 67 s on 16 vCPUs (AMD EPYC)"}, {"method": "r²SCAN+rVV10", "program": "dft", "values": {"volume": 11.17, "a": 5.597, "b": 7.581, "c": 5.263}, "minus_measured": {"volume": -0.22, "a": -0.005, "b": -0.054, "c": -0.063}, "volume_above_measured_percent": -2.0, "magnetic_order": "antiferromagnetic", "vCPU_hours": 2.7, "longest_run": "r²SCAN+rVV10 relaxation (20 atoms, 54 k-points, spin-polarised, 8 steps): 64 s on 16 vCPUs (AMD EPYC)"}], "functionals with a Hubbard U": [{"method": "PBE+U", "program": "dft", "values": {"volume": 11.67, "a": 5.662, "b": 7.72, "c": 5.341}, "minus_measured": {"volume": 0.28, "a": 0.06, "b": 0.085, "c": 0.015}, "volume_above_measured_percent": 2.5, "magnetic_order": "antiferromagnetic", "vCPU_hours": 4.1, "longest_run": "PBE+U relaxation, with its SCF unconverged (20 atoms, 36 k-points, spin-polarised, 4 steps): 5.2 min on 4 vCPUs (Intel Xeon)"}, {"method": "r²SCAN+U", "program": "dft", "values": {"volume": 11.35, "a": 5.609, "b": 7.638, "c": 5.297}, "minus_measured": {"volume": -0.04, "a": 0.007, "b": 0.003, "c": -0.029}, "volume_above_measured_percent": -0.4, "magnetic_order": "antiferromagnetic", "vCPU_hours": 2.3, "longest_run": "r²SCAN+U single point (20 atoms, 54 k-points, spin-polarised): 2.9 min on 4 vCPUs (AMD EPYC)"}], "hybrid functionals": [{"method": "B3LYP", "program": "dft", "values": {"volume": 11.61, "a": 5.648, "b": 7.699, "c": 5.341}, "minus_measured": {"volume": 0.22, "a": 0.046, "b": 0.064, "c": 0.015}, "volume_above_measured_percent": 2.0, "magnetic_order": "antiferromagnetic", "vCPU_hours": 11, "longest_run": "B3LYP relaxation (20 atoms, 24 k-points, spin-polarised, 6 steps): 9.5 min on 16 vCPUs (AMD EPYC)"}, {"method": "HSE06", "program": "dft", "values": {"volume": 11.28, "a": 5.594, "b": 7.624, "c": 5.292}, "minus_measured": {"volume": -0.11, "a": -0.008, "b": -0.011, "c": -0.034}, "volume_above_measured_percent": -0.9, "magnetic_order": "antiferromagnetic", "vCPU_hours": 9.4, "longest_run": "HSE06 relaxation (20 atoms, 24 k-points, spin-polarised, 5 steps): 6.4 min on 16 vCPUs (AMD EPYC)"}, {"method": "HSE06+D3", "program": "dft", "values": {"volume": 11.06, "a": 5.564, "b": 7.563, "c": 5.255}, "minus_measured": {"volume": -0.33, "a": -0.038, "b": -0.072, "c": -0.071}, "volume_above_measured_percent": -2.9, "magnetic_order": "antiferromagnetic", "vCPU_hours": 9.3, "longest_run": "HSE06+D3 relaxation (20 atoms, 24 k-points, spin-polarised, 6 steps): 6.2 min on 16 vCPUs (AMD EPYC)"}, {"method": "HSEsol", "program": "dft", "values": {"volume": 11.0, "a": 5.554, "b": 7.551, "c": 5.245}, "minus_measured": {"volume": -0.39, "a": -0.048, "b": -0.084, "c": -0.081}, "volume_above_measured_percent": -3.4, "magnetic_order": "antiferromagnetic", "vCPU_hours": 8.5, "longest_run": "HSEsol relaxation (20 atoms, 24 k-points, spin-polarised, 6 steps): 6.8 min on 16 vCPUs (AMD EPYC)"}, {"method": "PBE0", "program": "dft", "values": {"volume": 11.28, "a": 5.594, "b": 7.622, "c": 5.292}, "minus_measured": {"volume": -0.11, "a": -0.008, "b": -0.013, "c": -0.034}, "volume_above_measured_percent": -0.9, "magnetic_order": "antiferromagnetic", "vCPU_hours": 8.4, "longest_run": "PBE0 relaxation (20 atoms, 24 k-points, spin-polarised, 5 steps): 6.0 min on 16 vCPUs (AMD EPYC)"}, {"method": "r²SCAN0", "program": "dft", "values": {"volume": 11.15, "a": 5.568, "b": 7.592, "c": 5.275}, "minus_measured": {"volume": -0.24, "a": -0.034, "b": -0.043, "c": -0.051}, "volume_above_measured_percent": -2.1, "magnetic_order": "antiferromagnetic", "vCPU_hours": 9.7, "longest_run": "r²SCAN0 relaxation (20 atoms, 24 k-points, spin-polarised, 5 steps): 9.3 min on 16 vCPUs (Intel Xeon)"}, {"method": "r²SCANh", "program": "dft", "values": {"volume": 11.22, "a": 5.594, "b": 7.601, "c": 5.28}, "minus_measured": {"volume": -0.17, "a": -0.008, "b": -0.034, "c": -0.046}, "volume_above_measured_percent": -1.5, "magnetic_order": "antiferromagnetic", "vCPU_hours": 7.1, "longest_run": "r²SCANh relaxation (20 atoms, 24 k-points, spin-polarised, 4 steps): 4.6 min on 16 vCPUs (AMD EPYC)"}]}}